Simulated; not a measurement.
{"formula": "Sm2Ti2O5S2", "space_group": "I4/mmm", "property": "cell", "units": {"volume": "Å³ per atom", "a": "Å", "c": "Å"}, "notes": ["The measured volume is a single paper's, mostly at room temperature, and other papers' can differ from it by 1 or 2%.", "A calculated cell leaves out zero-point and thermal expansion, unless its method names them.", "The starting structure is a measured one from the Crystallography Open Database, with 11 atoms in the primitive cell.", "Our PAW files hold the 4f electrons of Sm in the core, as those of a trivalent ion, so its 4f moments and levels are left out unless a method treats that shell by name.", "A method without structure_from relaxed the crystal itself. Its time sums all of its runs on this crystal, with any search of magnetic orders. A method with structure_from starts from that ground state, whose runs its time leaves out, and so does one with relaxed_again_from, which then relaxes the crystal by its own method. Runs on elements and free atoms, which many crystals share, are mostly left out too. Machines differ, so like runs' times can differ severalfold. K-points are counted before symmetry."], "measured": [{"quantity": "volume", "value": 15.22, "conditions": "at an unlisted temperature", "source": "C. R. Acad. Sci. Paris, T. 1, Serie II 2, 93, 1999; COD 1009075"}, {"quantity": "a", "value": 3.819, "conditions": "at an unlisted temperature", "source": "C. R. Acad. Sci. Paris, T. 1, Serie II 2, 93, 1999; COD 1009075"}, {"quantity": "c", "value": 22.964, "conditions": "at an unlisted temperature", "source": "C. R. Acad. Sci. Paris, T. 1, Serie II 2, 93, 1999; COD 1009075"}], "calculated": {"the local density approximation": [{"method": "LDA", "program": "our DFT code", "values": {"volume": 14.62, "a": 3.769, "c": 22.643}, "minus_measured": {"volume": -0.6, "a": -0.05, "c": -0.321}, "volume_above_measured_percent": -3.9, "vCPU_hours": 0.099, "longest_run": "Our DFT code, LDA relaxation (11 atoms, 128 k-points, 7 steps): 31 s on 4 vCPUs (Intel Xeon)"}], "GGAs": [{"method": "AM05", "program": "VASP 6.6.1", "values": {"volume": 15.03, "a": 3.803, "c": 22.867}, "minus_measured": {"volume": -0.19, "a": -0.016, "c": -0.097}, "volume_above_measured_percent": -1.3}, {"method": "BLYP", "program": "our DFT code", "values": {"volume": 16.14, "a": 3.866, "c": 23.753}, "minus_measured": {"volume": 0.92, "a": 0.047, "c": 0.789}, "volume_above_measured_percent": 6.0, "vCPU_hours": 0.078, "longest_run": "Our DFT code, BLYP relaxation (11 atoms, 128 k-points, 7 steps): 34 s on 4 vCPUs (Intel Xeon)"}, {"method": "PBE", "program": "VASP 6.6.1", "values": {"volume": 15.54, "a": 3.837, "c": 23.222}, "minus_measured": {"volume": 0.32, "a": 0.018, "c": 0.258}, "volume_above_measured_percent": 2.1}, {"method": "PBE", "program": "our DFT code", "values": {"volume": 15.54, "a": 3.837, "c": 23.231}, "minus_measured": {"volume": 0.32, "a": 0.018, "c": 0.267}, "volume_above_measured_percent": 2.1, "vCPU_hours": 0.1, "longest_run": "Our DFT code, PBE relaxation (11 atoms, 128 k-points, 8 steps): 40 s on 4 vCPUs (Intel Xeon)"}, {"method": "PBEsol", "program": "our DFT code", "values": {"volume": 15.0, "a": 3.8, "c": 22.849}, "minus_measured": {"volume": -0.22, "a": -0.019, "c": -0.115}, "volume_above_measured_percent": -1.5, "vCPU_hours": 0.09, "longest_run": "Our DFT code, PBEsol relaxation (11 atoms, 128 k-points, 6 steps): 32 s on 4 vCPUs (Intel Xeon)"}, {"method": "PBEsol", "program": "VASP 6.6.1", "values": {"volume": 15.0, "a": 3.801, "c": 22.84}, "minus_measured": {"volume": -0.22, "a": -0.018, "c": -0.124}, "volume_above_measured_percent": -1.5}, {"method": "revPBE", "program": "our DFT code", "values": {"volume": 15.83, "a": 3.856, "c": 23.432}, "minus_measured": {"volume": 0.61, "a": 0.037, "c": 0.468}, "volume_above_measured_percent": 4.0, "vCPU_hours": 0.1, "longest_run": "Our DFT code, revPBE relaxation (11 atoms, 128 k-points, 8 steps): 42 s on 4 vCPUs (Intel Xeon)"}, {"method": "RPBE", "program": "our DFT code", "values": {"volume": 15.94, "a": 3.862, "c": 23.513}, "minus_measured": {"volume": 0.72, "a": 0.043, "c": 0.549}, "volume_above_measured_percent": 4.7, "vCPU_hours": 0.1, "longest_run": "Our DFT code, RPBE relaxation (11 atoms, 128 k-points, 9 steps): 48 s on 4 vCPUs (Intel Xeon)"}], "GGAs with dispersion forces": [{"method": "BEEF-vdW", "program": "VASP 6.6.1", "values": {"volume": 15.69, "a": 3.839, "c": 23.416}, "minus_measured": {"volume": 0.47, "a": 0.02, "c": 0.452}, "volume_above_measured_percent": 3.0}, {"method": "optB86b-vdW", "program": "VASP 6.6.1", "values": {"volume": 15.26, "a": 3.817, "c": 23.044}, "minus_measured": {"volume": 0.04, "a": -0.002, "c": 0.08}, "volume_above_measured_percent": 0.3}, {"method": "optB88-vdW", "program": "VASP 6.6.1", "values": {"volume": 15.44, "a": 3.826, "c": 23.203}, "minus_measured": {"volume": 0.22, "a": 0.007, "c": 0.239}, "volume_above_measured_percent": 1.4}, {"method": "PBE+D3", "program": "our DFT code", "values": {"volume": 15.2, "a": 3.812, "c": 23.01}, "minus_measured": {"volume": -0.02, "a": -0.007, "c": 0.046}, "volume_above_measured_percent": -0.2, "vCPU_hours": 0.096, "longest_run": "Our DFT code, PBE+D3 relaxation (11 atoms, 128 k-points, 6 steps): 29 s on 4 vCPUs (Intel Xeon)"}, {"method": "rev-vdW-DF2", "program": "VASP 6.6.1", "values": {"volume": 15.29, "a": 3.818, "c": 23.075}, "minus_measured": {"volume": 0.07, "a": -0.001, "c": 0.111}, "volume_above_measured_percent": 0.4}, {"method": "revPBE+D3", "program": "our DFT code", "values": {"volume": 15.15, "a": 3.808, "c": 22.988}, "minus_measured": {"volume": -0.07, "a": -0.011, "c": 0.024}, "volume_above_measured_percent": -0.5, "vCPU_hours": 0.094, "longest_run": "Our DFT code, revPBE+D3 relaxation (11 atoms, 128 k-points, 6 steps): 32 s on 4 vCPUs (Intel Xeon)"}, {"method": "rVV10", "program": "VASP 6.6.1", "values": {"volume": 15.77, "a": 3.85, "c": 23.406}, "minus_measured": {"volume": 0.55, "a": 0.031, "c": 0.442}, "volume_above_measured_percent": 3.6}, {"method": "vdW-DF-cx", "program": "VASP 6.6.1", "values": {"volume": 15.11, "a": 3.809, "c": 22.921}, "minus_measured": {"volume": -0.11, "a": -0.01, "c": -0.043}, "volume_above_measured_percent": -0.7}, {"method": "vdW-DF2", "program": "VASP 6.6.1", "values": {"volume": 16.4, "a": 3.885, "c": 23.908}, "minus_measured": {"volume": 1.18, "a": 0.066, "c": 0.944}, "volume_above_measured_percent": 7.8}, {"method": "vdW-DF3-opt2", "program": "VASP 6.6.1", "values": {"volume": 15.22, "a": 3.813, "c": 23.032}, "minus_measured": {"volume": 0.0, "a": -0.006, "c": 0.068}, "volume_above_measured_percent": 0.0}], "meta-GGAs": [{"method": "LAK", "program": "VASP 6.6.1", "values": {"volume": 15.73, "a": 3.84, "c": 23.458}, "minus_measured": {"volume": 0.51, "a": 0.021, "c": 0.494}, "volume_above_measured_percent": 3.3}, {"method": "MS2", "program": "VASP 6.6.1", "values": {"volume": 15.17, "a": 3.812, "c": 22.969}, "minus_measured": {"volume": -0.05, "a": -0.007, "c": 0.005}, "volume_above_measured_percent": -0.3}, {"method": "revTPSS", "program": "VASP 6.6.1", "values": {"volume": 15.35, "a": 3.833, "c": 22.988}, "minus_measured": {"volume": 0.13, "a": 0.014, "c": 0.024}, "volume_above_measured_percent": 0.8}, {"method": "r²SCAN", "program": "our DFT code", "values": {"volume": 15.31, "a": 3.816, "c": 23.136}, "minus_measured": {"volume": 0.09, "a": -0.003, "c": 0.172}, "volume_above_measured_percent": 0.6, "vCPU_hours": 0.11, "longest_run": "Our DFT code, r²SCAN relaxation (11 atoms, 49 k-points, 6 steps): 27 s on 4 vCPUs (Intel Xeon)"}, {"method": "r²SCAN", "program": "VASP 6.6.1", "values": {"volume": 15.33, "a": 3.819, "c": 23.131}, "minus_measured": {"volume": 0.11, "a": 0.0, "c": 0.167}, "volume_above_measured_percent": 0.7}, {"method": "r²SCAN+D3", "program": "our DFT code", "values": {"volume": 15.16, "a": 3.806, "c": 23.019}, "minus_measured": {"volume": -0.06, "a": -0.013, "c": 0.055}, "volume_above_measured_percent": -0.4, "vCPU_hours": 0.1, "longest_run": "Our DFT code, r²SCAN+D3 relaxation (11 atoms, 49 k-points, 6 steps): 24 s on 4 vCPUs (Intel Xeon)"}, {"method": "r²SCAN+D4", "program": "our DFT code", "values": {"volume": 15.2, "a": 3.808, "c": 23.065}, "minus_measured": {"volume": -0.02, "a": -0.011, "c": 0.101}, "volume_above_measured_percent": -0.1, "vCPU_hours": 0.11, "longest_run": "Our DFT code, r²SCAN+D4 relaxation (11 atoms, 49 k-points, 6 steps): 28 s on 4 vCPUs (Intel Xeon)"}, {"method": "r²SCAN+rVV10", "program": "our DFT code", "values": {"volume": 15.19, "a": 3.808, "c": 23.042}, "minus_measured": {"volume": -0.03, "a": -0.011, "c": 0.078}, "volume_above_measured_percent": -0.3, "vCPU_hours": 0.18, "longest_run": "Our DFT code, r²SCAN+rVV10 relaxation (11 atoms, 49 k-points, 7 steps): 61 s on 4 vCPUs (Intel Xeon)"}, {"method": "SCAN", "program": "VASP 6.6.1", "values": {"volume": 15.21, "a": 3.809, "c": 23.069}, "minus_measured": {"volume": -0.01, "a": -0.01, "c": 0.105}, "volume_above_measured_percent": -0.1}], "hybrid functionals": [{"method": "B3LYP", "program": "our DFT code", "values": {"volume": 15.69, "a": 3.83, "c": 23.525}, "minus_measured": {"volume": 0.47, "a": 0.011, "c": 0.561}, "volume_above_measured_percent": 3.1, "vCPU_hours": 0.95, "longest_run": "Our DFT code, B3LYP relaxation (11 atoms, 49 k-points, 7 steps): 2.3 min on 16 vCPUs (AMD EPYC)"}, {"method": "HSE06", "program": "our DFT code", "values": {"volume": 15.16, "a": 3.803, "c": 23.071}, "minus_measured": {"volume": -0.06, "a": -0.016, "c": 0.107}, "volume_above_measured_percent": -0.4, "vCPU_hours": 1.2, "longest_run": "Our DFT code, HSE06 relaxation (11 atoms, 49 k-points, 6 steps): 3.3 min on 16 vCPUs (AMD EPYC)"}, {"method": "HSE06+D3", "program": "our DFT code", "values": {"volume": 14.75, "a": 3.775, "c": 22.775}, "minus_measured": {"volume": -0.47, "a": -0.044, "c": -0.189}, "volume_above_measured_percent": -3.1, "vCPU_hours": 0.9, "longest_run": "Our DFT code, HSE06+D3 relaxation (11 atoms, 49 k-points, 6 steps): 1.9 min on 16 vCPUs (AMD EPYC)"}, {"method": "HSEsol", "program": "our DFT code", "values": {"volume": 14.82, "a": 3.779, "c": 22.818}, "minus_measured": {"volume": -0.4, "a": -0.04, "c": -0.146}, "volume_above_measured_percent": -2.7, "vCPU_hours": 1.0, "longest_run": "Our DFT code, HSEsol relaxation (11 atoms, 49 k-points, 8 steps): 2.5 min on 16 vCPUs (AMD EPYC)"}, {"method": "PBE0", "program": "our DFT code", "values": {"volume": 15.17, "a": 3.802, "c": 23.075}, "minus_measured": {"volume": -0.05, "a": -0.017, "c": 0.111}, "volume_above_measured_percent": -0.4, "vCPU_hours": 0.97, "longest_run": "Our DFT code, PBE0 relaxation (11 atoms, 49 k-points, 6 steps): 2.0 min on 16 vCPUs (AMD EPYC)"}, {"method": "r²SCAN0", "program": "our DFT code", "values": {"volume": 15.09, "a": 3.795, "c": 23.052}, "minus_measured": {"volume": -0.13, "a": -0.024, "c": 0.088}, "volume_above_measured_percent": -0.9, "vCPU_hours": 0.85, "longest_run": "Our DFT code, r²SCAN0 relaxation (11 atoms, 49 k-points, 6 steps): 1.8 min on 16 vCPUs (AMD EPYC)"}, {"method": "r²SCANh", "program": "our DFT code", "values": {"volume": 15.22, "a": 3.807, "c": 23.101}, "minus_measured": {"volume": 0.0, "a": -0.012, "c": 0.137}, "volume_above_measured_percent": 0.0, "vCPU_hours": 0.78, "longest_run": "Our DFT code, r²SCANh relaxation (11 atoms, 49 k-points, 6 steps): 1.7 min on 16 vCPUs (AMD EPYC)"}]}, "without_a_value": [{"methods": ["HSE06 in VASP"], "why": "Our set-up doesn't run it."}, {"methods": ["r²SCAN in ABINIT"], "why": "Our set-up doesn't run it."}, {"methods": ["r²SCAN-L in VASP"], "why": "Our set-up doesn't run it."}, {"methods": ["OFR2 in VASP"], "why": "Our set-up doesn't run it."}]}